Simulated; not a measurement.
{"formula": "BiNbO4", "space_group": "Pnna", "property": "cell", "units": {"volume": "Å³ per atom", "a": "Å", "b": "Å", "c": "Å"}, "notes": ["The measured volume is a single paper's, mostly at room temperature, and other papers' can differ from it by 1 or 2%.", "A calculated cell leaves out zero-point and thermal expansion, unless its method names them.", "The starting structure is a measured one from the Crystallography Open Database, with 24 atoms in the primitive cell.", "A method without structure_from relaxed the crystal itself. Its time sums all of its runs on this crystal, with any search of magnetic orders. A method with structure_from starts from that ground state, whose runs its time leaves out, and so does one with relaxed_again_from, which then relaxes the crystal by its own method. Runs on elements and free atoms, which many crystals share, are mostly left out too. Machines differ, so like runs' times can differ severalfold. K-points are counted before symmetry."], "measured": [{"quantity": "volume", "value": 13.83, "conditions": "at an unlisted temperature", "source": "Lee et al., Journal of Solid State Chemistry 174, 310, 2003; COD 1532718"}, {"quantity": "a", "value": 5.683, "conditions": "at an unlisted temperature", "source": "Lee et al., Journal of Solid State Chemistry 174, 310, 2003; COD 1532718"}, {"quantity": "b", "value": 11.717, "conditions": "at an unlisted temperature", "source": "Lee et al., Journal of Solid State Chemistry 174, 310, 2003; COD 1532718"}, {"quantity": "c", "value": 4.985, "conditions": "at an unlisted temperature", "source": "Lee et al., Journal of Solid State Chemistry 174, 310, 2003; COD 1532718"}], "calculated": {"the local density approximation": [{"method": "LDA", "program": "dft", "values": {"volume": 13.37, "a": 5.621, "b": 11.558, "c": 4.939}, "minus_measured": {"volume": -0.46, "a": -0.062, "b": -0.159, "c": -0.046}, "volume_above_measured_percent": -3.3, "vCPU_hours": 0.25, "longest_run": "LDA relaxation (24 atoms, 36 k-points, 7 steps): 73 s on 4 vCPUs (Intel Xeon)"}], "GGAs": [{"method": "BLYP", "program": "dft", "values": {"volume": 15.15, "a": 5.899, "b": 11.973, "c": 5.148}, "minus_measured": {"volume": 1.32, "a": 0.216, "b": 0.256, "c": 0.163}, "volume_above_measured_percent": 9.5, "vCPU_hours": 0.3, "longest_run": "BLYP single point with band energies (24 atoms, 24 k-points, bands at 29 k-points): 76 s on 4 vCPUs (Intel Xeon)"}, {"method": "PBE", "program": "dft", "values": {"volume": 14.5, "a": 5.806, "b": 11.807, "c": 5.076}, "minus_measured": {"volume": 0.67, "a": 0.123, "b": 0.09, "c": 0.091}, "volume_above_measured_percent": 4.8, "vCPU_hours": 0.31, "longest_run": "PBE single point with band energies (24 atoms, 24 k-points, bands at 31 k-points): 79 s on 4 vCPUs (Intel Xeon)"}, {"method": "PBEsol", "program": "dft", "values": {"volume": 13.81, "a": 5.694, "b": 11.661, "c": 4.991}, "minus_measured": {"volume": -0.02, "a": 0.011, "b": -0.056, "c": 0.006}, "volume_above_measured_percent": -0.2, "vCPU_hours": 0.38, "longest_run": "PBEsol single point (24 atoms, 120 k-points): 79 s on 4 vCPUs (Intel Xeon)"}, {"method": "revPBE", "program": "dft", "values": {"volume": 14.97, "a": 5.881, "b": 11.903, "c": 5.134}, "minus_measured": {"volume": 1.14, "a": 0.198, "b": 0.186, "c": 0.149}, "volume_above_measured_percent": 8.3, "vCPU_hours": 0.34, "longest_run": "revPBE single point (24 atoms, 120 k-points): 93 s on 4 vCPUs (Intel Xeon)"}, {"method": "RPBE", "program": "dft", "values": {"volume": 15.17, "a": 5.912, "b": 11.936, "c": 5.159}, "minus_measured": {"volume": 1.34, "a": 0.229, "b": 0.219, "c": 0.174}, "volume_above_measured_percent": 9.7, "vCPU_hours": 0.33, "longest_run": "RPBE relaxation (24 atoms, 24 k-points, 8 steps): 96 s on 4 vCPUs (Intel Xeon)"}], "GGAs with dispersion forces": [{"method": "PBE+D3", "program": "dft", "values": {"volume": 14.01, "a": 5.736, "b": 11.675, "c": 5.02}, "minus_measured": {"volume": 0.18, "a": 0.053, "b": -0.042, "c": 0.035}, "volume_above_measured_percent": 1.3, "vCPU_hours": 0.27, "longest_run": "PBE+D3 single point (24 atoms, 120 k-points): 85 s on 4 vCPUs (Intel Xeon)"}, {"method": "revPBE+D3", "program": "dft", "values": {"volume": 13.96, "a": 5.735, "b": 11.644, "c": 5.019}, "minus_measured": {"volume": 0.13, "a": 0.052, "b": -0.073, "c": 0.034}, "volume_above_measured_percent": 1.0, "vCPU_hours": 0.31, "longest_run": "revPBE+D3 single point (24 atoms, 120 k-points): 86 s on 4 vCPUs (Intel Xeon)"}], "meta-GGAs": [{"method": "r²SCAN", "program": "dft", "values": {"volume": 14.0, "a": 5.71, "b": 11.728, "c": 5.016}, "minus_measured": {"volume": 0.17, "a": 0.027, "b": 0.011, "c": 0.031}, "volume_above_measured_percent": 1.2, "vCPU_hours": 0.39, "longest_run": "r²SCAN single point (24 atoms, 24 k-points, spin-polarised): 75 s on 4 vCPUs (Intel Xeon)"}, {"method": "r²SCAN+D3", "program": "dft", "values": {"volume": 13.79, "a": 5.682, "b": 11.671, "c": 4.992}, "minus_measured": {"volume": -0.04, "a": -0.001, "b": -0.046, "c": 0.007}, "volume_above_measured_percent": -0.3, "vCPU_hours": 0.32, "longest_run": "r²SCAN+D3 single point with band energies (24 atoms, 24 k-points, bands at 19 k-points): 66 s on 4 vCPUs (Intel Xeon)"}, {"method": "r²SCAN+D4", "program": "dft", "values": {"volume": 13.84, "a": 5.688, "b": 11.685, "c": 4.998}, "minus_measured": {"volume": 0.01, "a": 0.005, "b": -0.032, "c": 0.013}, "volume_above_measured_percent": 0.1, "vCPU_hours": 0.29, "longest_run": "r²SCAN+D4 single point with band energies (24 atoms, 24 k-points, bands at 16 k-points): 63 s on 4 vCPUs (Intel Xeon)"}, {"method": "r²SCAN+rVV10", "program": "dft", "values": {"volume": 13.76, "a": 5.677, "b": 11.664, "c": 4.988}, "minus_measured": {"volume": -0.07, "a": -0.006, "b": -0.053, "c": 0.003}, "volume_above_measured_percent": -0.5, "vCPU_hours": 0.4, "longest_run": "r²SCAN+rVV10 single point (24 atoms, 24 k-points, spin-polarised): 77 s on 4 vCPUs (Intel Xeon)"}], "hybrid functionals": [{"method": "B3LYP", "program": "dft", "values": {"volume": 14.55, "a": 5.796, "b": 11.854, "c": 5.084}, "minus_measured": {"volume": 0.72, "a": 0.113, "b": 0.137, "c": 0.099}, "volume_above_measured_percent": 5.2, "vCPU_hours": 1.1, "longest_run": "B3LYP relaxation (24 atoms, 8 k-points, 8 steps): 2.0 min on 16 vCPUs (Intel Xeon)"}, {"method": "HSE06", "program": "dft", "values": {"volume": 13.98, "a": 5.707, "b": 11.725, "c": 5.015}, "minus_measured": {"volume": 0.15, "a": 0.024, "b": 0.008, "c": 0.03}, "volume_above_measured_percent": 1.1, "vCPU_hours": 1.1, "longest_run": "r²SCAN single point (24 atoms, 24 k-points, spin-polarised): 75 s on 4 vCPUs (Intel Xeon)"}, {"method": "HSE06+D3", "program": "dft", "values": {"volume": 13.48, "a": 5.637, "b": 11.589, "c": 4.951}, "minus_measured": {"volume": -0.35, "a": -0.046, "b": -0.128, "c": -0.034}, "volume_above_measured_percent": -2.5, "vCPU_hours": 0.67, "longest_run": "r²SCAN+rVV10 single point (24 atoms, 24 k-points, spin-polarised): 77 s on 4 vCPUs (Intel Xeon)"}, {"method": "HSEsol", "program": "dft", "values": {"volume": 13.54, "a": 5.637, "b": 11.627, "c": 4.957}, "minus_measured": {"volume": -0.29, "a": -0.046, "b": -0.09, "c": -0.028}, "volume_above_measured_percent": -2.1, "vCPU_hours": 2.1, "longest_run": "HSEsol relaxation (24 atoms, 8 k-points, 8 steps): 3.9 min on 16 vCPUs (Intel Xeon)"}, {"method": "PBE0", "program": "dft", "values": {"volume": 13.97, "a": 5.707, "b": 11.72, "c": 5.013}, "minus_measured": {"volume": 0.14, "a": 0.024, "b": 0.003, "c": 0.028}, "volume_above_measured_percent": 1.0, "vCPU_hours": 0.66, "longest_run": "r²SCAN single point (24 atoms, 24 k-points, spin-polarised): 75 s on 4 vCPUs (Intel Xeon)"}, {"method": "r²SCAN0", "program": "dft", "values": {"volume": 13.72, "a": 5.66, "b": 11.684, "c": 4.981}, "minus_measured": {"volume": -0.11, "a": -0.023, "b": -0.033, "c": -0.004}, "volume_above_measured_percent": -0.8, "vCPU_hours": 0.63, "longest_run": "r²SCAN single point (24 atoms, 24 k-points, spin-polarised): 75 s on 4 vCPUs (Intel Xeon)"}, {"method": "r²SCANh", "program": "dft", "values": {"volume": 13.89, "a": 5.693, "b": 11.715, "c": 5.001}, "minus_measured": {"volume": 0.06, "a": 0.01, "b": -0.002, "c": 0.016}, "volume_above_measured_percent": 0.5, "vCPU_hours": 0.56, "longest_run": "r²SCAN single point (24 atoms, 24 k-points, spin-polarised): 75 s on 4 vCPUs (Intel Xeon)"}]}}